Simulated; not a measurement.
{"formula": "Ca3WO6", "space_group": "P2_1/c", "property": "cell", "units": {"volume": "Å³ per atom", "a": "Å", "b": "Å", "c": "Å", "β": "degrees"}, "notes": ["The measured volume is a single paper's, mostly at room temperature, and other papers' can differ from it by 1 or 2%.", "A calculated cell leaves out zero-point and thermal expansion, unless its method names them.", "The starting structure is a measured one from the Crystallography Open Database, with 20 atoms in the primitive cell.", "The ground states with a U are in PBE+U (U = 6.2 eV on W).", "The measured cell has been carried to the calculated one's setting, which needn't be its paper's.", "A method without structure_from relaxed the crystal itself. Its time sums all of its runs on this crystal, with any search of magnetic orders. A method with structure_from starts from that ground state, whose runs its time leaves out, and so does one with relaxed_again_from, which then relaxes the crystal by its own method. Runs on elements and free atoms, which many crystals share, are mostly left out too. Machines differ, so like runs' times can differ severalfold. K-points are counted before symmetry."], "measured": [{"quantity": "volume", "value": 12.91, "conditions": "at an unlisted temperature", "source": "Day et al., Journal of Solid State Chemistry, 2011; COD 1563081"}, {"quantity": "a", "value": 5.552, "conditions": "at an unlisted temperature", "source": "Day et al., Journal of Solid State Chemistry, 2011; COD 1563081"}, {"quantity": "b", "value": 5.81, "conditions": "at an unlisted temperature", "source": "Day et al., Journal of Solid State Chemistry, 2011; COD 1563081"}, {"quantity": "c", "value": 9.728, "conditions": "at an unlisted temperature", "source": "Day et al., Journal of Solid State Chemistry, 2011; COD 1563081"}, {"quantity": "β", "value": 124.61, "conditions": "at an unlisted temperature", "source": "Day et al., Journal of Solid State Chemistry, 2011; COD 1563081"}], "calculated": {"learned potentials": [{"method": "PET-MAD (a learned potential that was trained on r²SCAN), at its own relaxed structure and not DFT's", "program": "UPET 0.3.1; MACE 0.3.16; ASE 3.30", "calculation": "a look by learned potentials", "values": {"volume": 12.83}, "minus_measured": {"volume": -0.08}, "vCPU_hours": 0.51, "longest_run": "The learned potentials MACE-MPA-0, PET-MAD, PET-OMat and PET-OMATPES, relaxation in each (32 atoms): 72 s on 4 vCPUs (AMD EPYC)", "time_is_shared_with": ["PET-OMATPES"]}, {"method": "PET-OMATPES (a learned potential that was trained on r²SCAN), at its own relaxed structure and not DFT's", "program": "UPET 0.3.1; MACE 0.3.16; ASE 3.30", "calculation": "a look by learned potentials", "values": {"volume": 12.95}, "minus_measured": {"volume": 0.04}, "vCPU_hours": 0.51, "longest_run": "The learned potentials MACE-MPA-0, PET-MAD, PET-OMat and PET-OMATPES, relaxation in each (32 atoms): 72 s on 4 vCPUs (AMD EPYC)", "time_is_shared_with": ["PET-MAD"]}], "the local density approximation": [{"method": "LDA", "program": "our DFT code", "values": {"volume": 12.25, "a": 5.435, "b": 5.738, "c": 9.518, "β": 124.38}, "minus_measured": {"volume": -0.66, "a": -0.117, "b": -0.072, "c": -0.21, "β": -0.23}, "volume_above_measured_percent": -5.2, "vCPU_hours": 0.17, "longest_run": "Our DFT code, LDA single point with band energies (20 atoms, 36 k-points, bands at 91 k-points): 25 s on 16 vCPUs (Intel Xeon)"}], "GGAs": [{"method": "AM05", "program": "VASP 6.6.1", "values": {"volume": 12.76, "a": 5.512, "b": 5.8, "c": 9.681, "β": 124.47}, "minus_measured": {"volume": -0.15, "a": -0.04, "b": -0.01, "c": -0.047, "β": -0.14}, "volume_above_measured_percent": -1.2}, {"method": "BLYP", "program": "our DFT code", "values": {"volume": 13.52, "a": 5.622, "b": 5.895, "c": 9.889, "β": 124.44}, "minus_measured": {"volume": 0.61, "a": 0.07, "b": 0.085, "c": 0.161, "β": -0.17}, "volume_above_measured_percent": 4.7, "vCPU_hours": 0.2, "longest_run": "Our DFT code, BLYP single point with band energies (20 atoms, 36 k-points, bands at 97 k-points): 28 s on 16 vCPUs (Intel Xeon)"}, {"method": "PBE", "program": "VASP 6.6.1", "values": {"volume": 13.15, "a": 5.569, "b": 5.851, "c": 9.789, "β": 124.47}, "minus_measured": {"volume": 0.24, "a": 0.017, "b": 0.041, "c": 0.061, "β": -0.14}, "volume_above_measured_percent": 1.8}, {"method": "PBE", "program": "our DFT code", "values": {"volume": 13.16, "a": 5.572, "b": 5.853, "c": 9.794, "β": 124.48}, "minus_measured": {"volume": 0.25, "a": 0.02, "b": 0.043, "c": 0.066, "β": -0.13}, "volume_above_measured_percent": 1.9, "vCPU_hours": 0.17, "longest_run": "Our DFT code, PBE single point with band energies (20 atoms, 36 k-points, bands at 97 k-points): 23 s on 16 vCPUs (Intel Xeon)"}, {"method": "PBEsol", "program": "our DFT code", "values": {"volume": 12.68, "a": 5.499, "b": 5.793, "c": 9.65, "β": 124.44}, "minus_measured": {"volume": -0.23, "a": -0.053, "b": -0.017, "c": -0.078, "β": -0.17}, "volume_above_measured_percent": -1.8, "vCPU_hours": 0.096, "longest_run": "Our DFT code, PBEsol single point (20 atoms, 150 k-points): 20 s on 4 vCPUs (AMD EPYC)"}, {"method": "PBEsol", "program": "VASP 6.6.1", "values": {"volume": 12.67, "a": 5.499, "b": 5.791, "c": 9.65, "β": 124.45}, "minus_measured": {"volume": -0.24, "a": -0.053, "b": -0.019, "c": -0.078, "β": -0.16}, "volume_above_measured_percent": -1.9}, {"method": "revPBE", "program": "our DFT code", "values": {"volume": 13.49, "a": 5.616, "b": 5.894, "c": 9.889, "β": 124.49}, "minus_measured": {"volume": 0.58, "a": 0.064, "b": 0.084, "c": 0.161, "β": -0.12}, "volume_above_measured_percent": 4.5, "vCPU_hours": 0.1, "longest_run": "Our DFT code, revPBE single point (20 atoms, 150 k-points): 18 s on 4 vCPUs (AMD EPYC)"}, {"method": "RPBE", "program": "our DFT code", "values": {"volume": 13.6, "a": 5.631, "b": 5.909, "c": 9.919, "β": 124.48}, "minus_measured": {"volume": 0.69, "a": 0.079, "b": 0.099, "c": 0.191, "β": -0.13}, "volume_above_measured_percent": 5.3, "vCPU_hours": 0.1, "longest_run": "Our DFT code, RPBE single point (20 atoms, 150 k-points): 19 s on 4 vCPUs (AMD EPYC)"}], "GGAs with dispersion forces": [{"method": "BEEF-vdW", "program": "VASP 6.6.1", "values": {"volume": 13.3, "a": 5.596, "b": 5.869, "c": 9.832, "β": 124.52}, "minus_measured": {"volume": 0.39, "a": 0.044, "b": 0.059, "c": 0.104, "β": -0.09}, "volume_above_measured_percent": 3.0}, {"method": "optB86b-vdW", "program": "VASP 6.6.1", "values": {"volume": 12.82, "a": 5.521, "b": 5.817, "c": 9.685, "β": 124.44}, "minus_measured": {"volume": -0.09, "a": -0.031, "b": 0.007, "c": -0.043, "β": -0.17}, "volume_above_measured_percent": -0.7}, {"method": "optB88-vdW", "program": "VASP 6.6.1", "values": {"volume": 12.92, "a": 5.535, "b": 5.828, "c": 9.709, "β": 124.42}, "minus_measured": {"volume": 0.01, "a": -0.017, "b": 0.018, "c": -0.019, "β": -0.19}, "volume_above_measured_percent": 0.0}, {"method": "PBE+D3", "program": "our DFT code", "values": {"volume": 12.85, "a": 5.526, "b": 5.815, "c": 9.7, "β": 124.47}, "minus_measured": {"volume": -0.06, "a": -0.026, "b": 0.005, "c": -0.028, "β": -0.14}, "volume_above_measured_percent": -0.5, "vCPU_hours": 0.098, "longest_run": "Our DFT code, PBE+D3 single point (20 atoms, 150 k-points): 19 s on 4 vCPUs (AMD EPYC)"}, {"method": "rev-vdW-DF2", "program": "VASP 6.6.1", "values": {"volume": 12.86, "a": 5.526, "b": 5.82, "c": 9.694, "β": 124.44}, "minus_measured": {"volume": -0.05, "a": -0.026, "b": 0.01, "c": -0.034, "β": -0.17}, "volume_above_measured_percent": -0.4}, {"method": "revPBE+D3", "program": "our DFT code", "values": {"volume": 12.87, "a": 5.53, "b": 5.819, "c": 9.708, "β": 124.49}, "minus_measured": {"volume": -0.04, "a": -0.022, "b": 0.009, "c": -0.02, "β": -0.12}, "volume_above_measured_percent": -0.3, "vCPU_hours": 0.19, "longest_run": "Our DFT code, revPBE+D3 single point with band energies (20 atoms, 36 k-points, bands at 97 k-points): 27 s on 16 vCPUs (Intel Xeon)"}, {"method": "rVV10", "program": "VASP 6.6.1", "values": {"volume": 13.13, "a": 5.569, "b": 5.855, "c": 9.765, "β": 124.42}, "minus_measured": {"volume": 0.22, "a": 0.017, "b": 0.045, "c": 0.037, "β": -0.19}, "volume_above_measured_percent": 1.7}, {"method": "vdW-DF-cx", "program": "VASP 6.6.1", "values": {"volume": 12.74, "a": 5.509, "b": 5.805, "c": 9.664, "β": 124.45}, "minus_measured": {"volume": -0.17, "a": -0.043, "b": -0.005, "c": -0.064, "β": -0.16}, "volume_above_measured_percent": -1.3}, {"method": "vdW-DF2", "program": "VASP 6.6.1", "values": {"volume": 13.6, "a": 5.635, "b": 5.915, "c": 9.895, "β": 124.43}, "minus_measured": {"volume": 0.69, "a": 0.083, "b": 0.105, "c": 0.167, "β": -0.18}, "volume_above_measured_percent": 5.3}, {"method": "vdW-DF3-opt2", "program": "VASP 6.6.1", "values": {"volume": 12.79, "a": 5.515, "b": 5.812, "c": 9.673, "β": 124.43}, "minus_measured": {"volume": -0.12, "a": -0.037, "b": 0.002, "c": -0.055, "β": -0.18}, "volume_above_measured_percent": -1.0}], "meta-GGAs": [{"method": "LAK", "program": "VASP 6.6.1", "values": {"volume": 13.03, "a": 5.558, "b": 5.835, "c": 9.746, "β": 124.48}, "minus_measured": {"volume": 0.12, "a": 0.006, "b": 0.025, "c": 0.018, "β": -0.13}, "volume_above_measured_percent": 0.9}, {"method": "MS2", "program": "VASP 6.6.1", "values": {"volume": 12.83, "a": 5.526, "b": 5.812, "c": 9.698, "β": 124.51}, "minus_measured": {"volume": -0.08, "a": -0.026, "b": 0.002, "c": -0.03, "β": -0.1}, "volume_above_measured_percent": -0.6}, {"method": "revTPSS", "program": "VASP 6.6.1", "values": {"volume": 12.92, "a": 5.535, "b": 5.832, "c": 9.715, "β": 124.49}, "minus_measured": {"volume": 0.01, "a": -0.017, "b": 0.022, "c": -0.013, "β": -0.12}, "volume_above_measured_percent": 0.1}, {"method": "r²SCAN", "program": "our DFT code", "values": {"volume": 12.84, "a": 5.527, "b": 5.814, "c": 9.693, "β": 124.47}, "minus_measured": {"volume": -0.07, "a": -0.025, "b": 0.004, "c": -0.035, "β": -0.14}, "volume_above_measured_percent": -0.6, "vCPU_hours": 0.19, "longest_run": "Our DFT code, r²SCAN single point (20 atoms, 36 k-points, spin-polarised): 16 s on 4 vCPUs (AMD EPYC)"}, {"method": "r²SCAN", "program": "VASP 6.6.1", "values": {"volume": 12.82, "a": 5.524, "b": 5.811, "c": 9.689, "β": 124.46}, "minus_measured": {"volume": -0.09, "a": -0.028, "b": 0.001, "c": -0.039, "β": -0.15}, "volume_above_measured_percent": -0.7}, {"method": "r²SCAN", "program": "ABINIT 10.8.3", "values": {"volume": 12.84, "a": 5.527, "b": 5.814, "c": 9.694, "β": 124.46}, "minus_measured": {"volume": -0.07, "a": -0.025, "b": 0.004, "c": -0.034, "β": -0.15}, "volume_above_measured_percent": -0.6}, {"method": "r²SCAN+D3", "program": "our DFT code", "values": {"volume": 12.7, "a": 5.507, "b": 5.796, "c": 9.652, "β": 124.47}, "minus_measured": {"volume": -0.21, "a": -0.045, "b": -0.014, "c": -0.076, "β": -0.14}, "volume_above_measured_percent": -1.7, "vCPU_hours": 0.13, "longest_run": "Our DFT code, r²SCAN+D3 single point (20 atoms, 36 k-points, spin-polarised): 16 s on 4 vCPUs (AMD EPYC)"}, {"method": "r²SCAN+D4", "program": "our DFT code", "values": {"volume": 12.74, "a": 5.514, "b": 5.801, "c": 9.666, "β": 124.47}, "minus_measured": {"volume": -0.17, "a": -0.038, "b": -0.009, "c": -0.062, "β": -0.14}, "volume_above_measured_percent": -1.3, "vCPU_hours": 0.27, "longest_run": "Our DFT code, r²SCAN+D4 single point with band energies (20 atoms, 36 k-points, bands at 97 k-points): 26 s on 16 vCPUs (Intel Xeon)"}, {"method": "r²SCAN+rVV10", "program": "our DFT code", "values": {"volume": 12.71, "a": 5.508, "b": 5.799, "c": 9.651, "β": 124.46}, "minus_measured": {"volume": -0.2, "a": -0.044, "b": -0.011, "c": -0.077, "β": -0.15}, "volume_above_measured_percent": -1.6, "vCPU_hours": 0.35, "longest_run": "Our DFT code, r²SCAN+rVV10 single point with band energies (20 atoms, 36 k-points, bands at 92 k-points): 24 s on 16 vCPUs (Intel Xeon)"}, {"method": "SCAN", "program": "VASP 6.6.1", "values": {"volume": 12.74, "a": 5.513, "b": 5.797, "c": 9.678, "β": 124.55}, "minus_measured": {"volume": -0.17, "a": -0.039, "b": -0.013, "c": -0.05, "β": -0.06}, "volume_above_measured_percent": -1.4}], "functionals with a Hubbard U": [{"method": "PBE+U", "program": "our DFT code", "values": {"volume": 13.19, "a": 5.578, "b": 5.852, "c": 9.801, "β": 124.45}, "minus_measured": {"volume": 0.28, "a": 0.026, "b": 0.042, "c": 0.073, "β": -0.16}, "volume_above_measured_percent": 2.2, "vCPU_hours": 0.18, "longest_run": "Our DFT code, PBE+U single point (20 atoms, 150 k-points): 22 s on 4 vCPUs (AMD EPYC)"}], "hybrid functionals": [{"method": "B3LYP", "program": "our DFT code", "values": {"volume": 13.16, "a": 5.573, "b": 5.847, "c": 9.792, "β": 124.42}, "minus_measured": {"volume": 0.25, "a": 0.021, "b": 0.037, "c": 0.064, "β": -0.19}, "volume_above_measured_percent": 1.9, "vCPU_hours": 0.55, "longest_run": "Our DFT code, B3LYP single point with band energies (20 atoms, 24 k-points, bands at 4 k-points): 48 s on 16 vCPUs (Intel Xeon)"}, {"method": "HSE06", "program": "our DFT code", "values": {"volume": 12.86, "a": 5.532, "b": 5.807, "c": 9.714, "β": 124.5}, "minus_measured": {"volume": -0.05, "a": -0.02, "b": -0.003, "c": -0.014, "β": -0.11}, "volume_above_measured_percent": -0.4, "vCPU_hours": 0.48, "longest_run": "Our DFT code, HSE06 relaxation (20 atoms, 12 k-points, 4 steps): 35 s on 16 vCPUs (Intel Xeon Platinum 8259CL)"}, {"method": "HSE06", "program": "VASP 6.6.1", "values": {"volume": 12.83, "a": 5.528, "b": 5.803, "c": 9.707, "β": 124.5}, "minus_measured": {"volume": -0.08, "a": -0.024, "b": -0.007, "c": -0.021, "β": -0.11}, "volume_above_measured_percent": -0.6}, {"method": "HSE06+D3", "program": "our DFT code", "values": {"volume": 12.48, "a": 5.477, "b": 5.76, "c": 9.601, "β": 124.5}, "minus_measured": {"volume": -0.43, "a": -0.075, "b": -0.05, "c": -0.127, "β": -0.11}, "volume_above_measured_percent": -3.3, "vCPU_hours": 0.78, "longest_run": "Our DFT code, HSE06 single point with band energies (20 atoms, 24 k-points, bands at 3 k-points): 47 s on 16 vCPUs (Intel Xeon)"}, {"method": "HSEsol", "program": "our DFT code", "values": {"volume": 12.53, "a": 5.485, "b": 5.764, "c": 9.615, "β": 124.49}, "minus_measured": {"volume": -0.38, "a": -0.067, "b": -0.046, "c": -0.113, "β": -0.12}, "volume_above_measured_percent": -3.0, "vCPU_hours": 1.0, "longest_run": "Our DFT code, HSEsol single point with band energies (20 atoms, 24 k-points, bands at 3 k-points): 1.9 min on 16 vCPUs (Intel Xeon)"}, {"method": "PBE0", "program": "our DFT code", "values": {"volume": 12.85, "a": 5.531, "b": 5.806, "c": 9.712, "β": 124.5}, "minus_measured": {"volume": -0.06, "a": -0.021, "b": -0.004, "c": -0.016, "β": -0.11}, "volume_above_measured_percent": -0.5, "vCPU_hours": 0.59, "longest_run": "Our DFT code, PBE0 single point with band energies (20 atoms, 24 k-points, bands at 3 k-points): 29 s on 16 vCPUs (AMD EPYC)"}, {"method": "r²SCAN0", "program": "our DFT code", "values": {"volume": 12.68, "a": 5.509, "b": 5.786, "c": 9.657, "β": 124.5}, "minus_measured": {"volume": -0.23, "a": -0.043, "b": -0.024, "c": -0.071, "β": -0.11}, "volume_above_measured_percent": -1.8, "vCPU_hours": 0.48, "longest_run": "Our DFT code, r²SCAN0 single point with band energies (20 atoms, 24 k-points, bands at 3 k-points): 49 s on 16 vCPUs (Intel Xeon)"}, {"method": "r²SCANh", "program": "our DFT code", "values": {"volume": 12.77, "a": 5.519, "b": 5.802, "c": 9.678, "β": 124.48}, "minus_measured": {"volume": -0.14, "a": -0.033, "b": -0.008, "c": -0.05, "β": -0.13}, "volume_above_measured_percent": -1.1, "vCPU_hours": 0.66, "longest_run": "Our DFT code, r²SCANh relaxation (20 atoms, 12 k-points, 5 steps): 46 s on 16 vCPUs (Intel Xeon)"}]}, "without_a_value": [{"methods": ["r²SCAN-L in VASP"], "why": "Our set-up doesn't run it."}, {"methods": ["OFR2 in VASP"], "why": "Our set-up doesn't run it."}]}